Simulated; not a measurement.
{"formula": "Ca3Cr2Si3O12", "space_group": "Ia-3d", "property": "cell", "units": {"volume": "Å³ per atom", "a": "Å"}, "notes": ["The measured volume is a single paper's, mostly at room temperature, and other papers' can differ from it by 1 or 2%.", "A calculated cell leaves out zero-point and thermal expansion, unless its method names them.", "The starting structure is a measured one from the Crystallography Open Database, with 80 atoms in the primitive cell.", "The ground states with a U are in r²SCAN+U (U = 1 eV on Cr) and PBE+U (U = 2.8 eV on Cr).", "Each ground state has the lowest of a few collinear magnetic orders, which needn't be the real crystal's.", "A method without structure_from relaxed the crystal itself. Its time sums all of its runs on this crystal, with any search of magnetic orders. A method with structure_from starts from that ground state, whose runs its time leaves out, and so does one with relaxed_again_from, which then relaxes the crystal by its own method. Runs on elements and free atoms, which many crystals share, are mostly left out too. Machines differ, so like runs' times can differ severalfold. K-points are counted before symmetry."], "measured": [{"quantity": "volume", "value": 10.79, "conditions": "at an unlisted temperature", "source": "Andrut and Wildner, Physics and Chemistry of Minerals, 2002; COD 9007149"}, {"quantity": "a", "value": 11.997, "conditions": "at an unlisted temperature", "source": "Andrut and Wildner, Physics and Chemistry of Minerals, 2002; COD 9007149"}], "calculated": {"the local density approximation": [{"method": "LDA", "program": "our DFT code", "values": {"volume": 10.36, "a": 11.836}, "minus_measured": {"volume": -0.43, "a": -0.161}, "volume_above_measured_percent": -4.0, "magnetic_order": "antiferromagnetic", "vCPU_hours": 2.0, "longest_run": "Our DFT code, LDA single point (80 atoms, 4×4×4 k-mesh, spin-polarised): 54 s on 16 vCPUs (AMD EPYC)"}], "GGAs": [{"method": "AM05", "program": "VASP 6.6.1", "values": {"volume": 10.79, "a": 11.995}, "minus_measured": {"volume": 0.0, "a": -0.002}, "volume_above_measured_percent": -0.1, "magnetic_order": "antiferromagnetic"}, {"method": "BLYP", "program": "our DFT code", "values": {"volume": 11.39, "a": 12.213}, "minus_measured": {"volume": 0.6, "a": 0.216}, "volume_above_measured_percent": 5.5, "magnetic_order": "antiferromagnetic", "vCPU_hours": 2.7, "longest_run": "Our DFT code, BLYP single point with band energies (80 atoms, 4×4×4 k-mesh, bands at 12 k-points, spin-polarised): 92 s on 16 vCPUs (AMD EPYC)"}, {"method": "PBE", "program": "our DFT code", "values": {"volume": 11.1, "a": 12.112}, "minus_measured": {"volume": 0.31, "a": 0.115}, "volume_above_measured_percent": 2.9, "magnetic_order": "antiferromagnetic", "vCPU_hours": 2.3, "longest_run": "Our DFT code, PBE relaxation (80 atoms, 3×3×3 k-mesh, spin-polarised, 6 steps): 52 s on 16 vCPUs (AMD EPYC)"}, {"method": "PBEsol", "program": "our DFT code", "values": {"volume": 10.72, "a": 11.969}, "minus_measured": {"volume": -0.07, "a": -0.028}, "volume_above_measured_percent": -0.7, "magnetic_order": "antiferromagnetic", "vCPU_hours": 2.2, "longest_run": "Our DFT code, PBEsol single point (80 atoms, 4×4×4 k-mesh, spin-polarised): 64 s on 16 vCPUs (AMD EPYC)"}, {"method": "revPBE", "program": "our DFT code", "values": {"volume": 11.37, "a": 12.206}, "minus_measured": {"volume": 0.58, "a": 0.209}, "volume_above_measured_percent": 5.3, "magnetic_order": "antiferromagnetic", "vCPU_hours": 2.0, "longest_run": "Our DFT code, revPBE single point (80 atoms, 4×4×4 k-mesh, spin-polarised): 40 s on 16 vCPUs (AMD EPYC)"}, {"method": "RPBE", "program": "our DFT code", "values": {"volume": 11.46, "a": 12.24}, "minus_measured": {"volume": 0.67, "a": 0.243}, "volume_above_measured_percent": 6.2, "magnetic_order": "antiferromagnetic", "vCPU_hours": 2.3, "longest_run": "Our DFT code, RPBE single point (80 atoms, 4×4×4 k-mesh, spin-polarised): 56 s on 16 vCPUs (AMD EPYC)"}, {"method": "PBEsol, at 300 K with vibrations, on the crystal relaxed again in that", "program": "Our DFT code; the learned potential PET-OMat", "relaxed_again_from": "r²SCAN+U", "calculation": "quasi-harmonic phonons", "magnetic_order_of_its_ground_state": "antiferromagnetic", "notes": ["Learned potentials only chose its wavevectors and screened its stability."], "values": {"volume": 10.84}, "details": {"volume": "and 10.71 without them"}, "minus_measured": {"volume": 0.05}, "vCPU_hours": 10, "longest_run": "Our DFT code, PBEsol single point (160 atoms, 16 k-points, spin-polarised): 3.0 min on 16 vCPUs (AMD EPYC)"}], "GGAs with dispersion forces": [{"method": "BEEF-vdW", "program": "VASP 6.6.1", "values": {"volume": 11.2, "a": 12.145}, "minus_measured": {"volume": 0.41, "a": 0.148}, "volume_above_measured_percent": 3.8, "magnetic_order": "antiferromagnetic"}, {"method": "optB86b-vdW", "program": "VASP 6.6.1", "values": {"volume": 10.86, "a": 12.022}, "minus_measured": {"volume": 0.07, "a": 0.025}, "volume_above_measured_percent": 0.6, "magnetic_order": "antiferromagnetic"}, {"method": "optB88-vdW", "program": "VASP 6.6.1", "values": {"volume": 10.93, "a": 12.049}, "minus_measured": {"volume": 0.14, "a": 0.052}, "volume_above_measured_percent": 1.3, "magnetic_order": "antiferromagnetic"}, {"method": "PBE+D3", "program": "our DFT code", "values": {"volume": 10.86, "a": 12.023}, "minus_measured": {"volume": 0.07, "a": 0.026}, "volume_above_measured_percent": 0.6, "magnetic_order": "antiferromagnetic", "vCPU_hours": 2.0, "longest_run": "Our DFT code, PBE+D3 single point (80 atoms, 2×2×2 k-mesh, spin-polarised, light settings): 41 s on 4 vCPUs (AMD EPYC)"}, {"method": "rev-vdW-DF2", "program": "VASP 6.6.1", "values": {"volume": 10.88, "a": 12.029}, "minus_measured": {"volume": 0.09, "a": 0.032}, "volume_above_measured_percent": 0.8, "magnetic_order": "antiferromagnetic"}, {"method": "revPBE+D3", "program": "our DFT code", "values": {"volume": 10.87, "a": 12.025}, "minus_measured": {"volume": 0.08, "a": 0.028}, "volume_above_measured_percent": 0.7, "magnetic_order": "antiferromagnetic", "vCPU_hours": 2.2, "longest_run": "Our DFT code, revPBE+D3 single point with band energies (80 atoms, 4×4×4 k-mesh, bands at 12 k-points, spin-polarised): 55 s on 16 vCPUs (AMD EPYC)"}, {"method": "rVV10", "program": "VASP 6.6.1", "values": {"volume": 11.1, "a": 12.109}, "minus_measured": {"volume": 0.31, "a": 0.112}, "volume_above_measured_percent": 2.8, "magnetic_order": "antiferromagnetic"}, {"method": "vdW-DF-cx", "program": "VASP 6.6.1", "values": {"volume": 10.78, "a": 11.992}, "minus_measured": {"volume": -0.01, "a": -0.005}, "volume_above_measured_percent": -0.1, "magnetic_order": "antiferromagnetic"}, {"method": "vdW-DF2", "program": "VASP 6.6.1", "values": {"volume": 11.47, "a": 12.243}, "minus_measured": {"volume": 0.68, "a": 0.246}, "volume_above_measured_percent": 6.3, "magnetic_order": "antiferromagnetic"}, {"method": "vdW-DF3-opt2", "program": "VASP 6.6.1", "values": {"volume": 10.82, "a": 12.008}, "minus_measured": {"volume": 0.03, "a": 0.011}, "volume_above_measured_percent": 0.3, "magnetic_order": "antiferromagnetic"}], "meta-GGAs": [{"method": "LAK", "program": "VASP 6.6.1", "values": {"volume": 10.97, "a": 12.064}, "minus_measured": {"volume": 0.18, "a": 0.067}, "volume_above_measured_percent": 1.7, "magnetic_order": "antiferromagnetic"}, {"method": "MS2", "program": "VASP 6.6.1", "values": {"volume": 10.8, "a": 12.001}, "minus_measured": {"volume": 0.01, "a": 0.004}, "volume_above_measured_percent": 0.1, "magnetic_order": "antiferromagnetic"}, {"method": "revTPSS", "program": "VASP 6.6.1", "values": {"volume": 10.9, "a": 12.035}, "minus_measured": {"volume": 0.11, "a": 0.038}, "volume_above_measured_percent": 1.0, "magnetic_order": "antiferromagnetic"}, {"method": "r²SCAN", "program": "our DFT code", "values": {"volume": 10.81, "a": 12.002}, "minus_measured": {"volume": 0.02, "a": 0.005}, "volume_above_measured_percent": 0.1, "magnetic_order": "antiferromagnetic", "vCPU_hours": 2.6, "longest_run": "Our DFT code, r²SCAN single point (80 atoms, 4×4×4 k-mesh, spin-polarised): 76 s on 16 vCPUs (AMD EPYC)"}, {"method": "r²SCAN", "program": "VASP 6.6.1", "values": {"volume": 10.8, "a": 12.001}, "minus_measured": {"volume": 0.01, "a": 0.004}, "volume_above_measured_percent": 0.1, "magnetic_order": "antiferromagnetic"}, {"method": "r²SCAN+D3", "program": "our DFT code", "values": {"volume": 10.7, "a": 11.964}, "minus_measured": {"volume": -0.09, "a": -0.033}, "volume_above_measured_percent": -0.8, "magnetic_order": "antiferromagnetic", "vCPU_hours": 2.9, "longest_run": "Our DFT code, r²SCAN+D3 single point with band energies (80 atoms, 4×4×4 k-mesh, bands at 8 k-points, spin-polarised): 93 s on 16 vCPUs (AMD EPYC)"}, {"method": "r²SCAN+D4", "program": "our DFT code", "values": {"volume": 10.73, "a": 11.972}, "minus_measured": {"volume": -0.06, "a": -0.025}, "volume_above_measured_percent": -0.6, "magnetic_order": "antiferromagnetic", "vCPU_hours": 2.5, "longest_run": "Our DFT code, r²SCAN+D4 single point with band energies (80 atoms, 4×4×4 k-mesh, bands at 12 k-points, spin-polarised): 53 s on 16 vCPUs (AMD EPYC)"}, {"method": "r²SCAN+rVV10", "program": "our DFT code", "values": {"volume": 10.72, "a": 11.969}, "minus_measured": {"volume": -0.07, "a": -0.028}, "volume_above_measured_percent": -0.7, "magnetic_order": "antiferromagnetic", "vCPU_hours": 2.7, "longest_run": "Our DFT code, r²SCAN+rVV10 single point (80 atoms, 4×4×4 k-mesh, spin-polarised): 81 s on 16 vCPUs (AMD EPYC)"}, {"method": "SCAN", "program": "VASP 6.6.1", "values": {"volume": 10.73, "a": 11.976}, "minus_measured": {"volume": -0.06, "a": -0.021}, "volume_above_measured_percent": -0.5, "magnetic_order": "antiferromagnetic"}], "functionals with a Hubbard U": [{"method": "PBE+U", "program": "our DFT code", "values": {"volume": 11.15, "a": 12.127}, "minus_measured": {"volume": 0.36, "a": 0.13}, "volume_above_measured_percent": 3.3, "magnetic_order": "antiferromagnetic", "vCPU_hours": 2.3, "longest_run": "Our DFT code, PBE+U single point (80 atoms, 2×2×2 k-mesh, spin-polarised, light settings): 53 s on 4 vCPUs (AMD EPYC)"}, {"method": "r²SCAN+U", "program": "our DFT code", "values": {"volume": 10.82, "a": 12.008}, "minus_measured": {"volume": 0.03, "a": 0.011}, "volume_above_measured_percent": 0.3, "magnetic_order": "antiferromagnetic", "vCPU_hours": 2.4, "H100_GPU_hours": 0.0026, "longest_run": "Our DFT code, r²SCAN+U single point (80 atoms, 2×2×2 k-mesh, spin-polarised, light settings): 1.8 min on 4 vCPUs (Intel Xeon 6975P-C)"}, {"method": "r²SCAN+U, at 300 K with vibrations", "program": "Our DFT code; the learned potential PET-OMat", "structure_from": "r²SCAN+U", "calculation": "quasi-harmonic phonons", "magnetic_order_of_its_ground_state": "antiferromagnetic", "notes": ["Learned potentials only chose its wavevectors and screened its stability."], "values": {"volume": 10.94}, "details": {"volume": "and 10.82 without them"}, "minus_measured": {"volume": 0.15}, "vCPU_hours": 9.4, "longest_run": "Our DFT code, r²SCAN+U single point (160 atoms, 8 k-points, spin-polarised): 3.0 min on 16 vCPUs (AMD EPYC)"}], "hybrid functionals": [{"method": "B3LYP", "program": "our DFT code", "values": {"volume": 11.05, "a": 12.091}, "minus_measured": {"volume": 0.26, "a": 0.094}, "volume_above_measured_percent": 2.4, "magnetic_order": "antiferromagnetic", "vCPU_hours": 15, "longest_run": "Our DFT code, B3LYP single point (80 atoms, 2×2×2 k-mesh, spin-polarised): 5.3 min on 32 vCPUs (AMD EPYC)"}, {"method": "HSE06", "program": "our DFT code", "values": {"volume": 10.8, "a": 12.002}, "minus_measured": {"volume": 0.01, "a": 0.005}, "volume_above_measured_percent": 0.1, "magnetic_order": "antiferromagnetic", "vCPU_hours": 20, "longest_run": "Our DFT code, HSE06 single point (80 atoms, 2×2×2 k-mesh, spin-polarised): 15 min on 32 vCPUs (AMD EPYC)"}, {"method": "HSE06+D3", "program": "our DFT code", "values": {"volume": 10.55, "a": 11.908}, "minus_measured": {"volume": -0.24, "a": -0.089}, "volume_above_measured_percent": -2.2, "magnetic_order": "antiferromagnetic", "vCPU_hours": 14, "longest_run": "Our DFT code, HSE06+D3 single point (80 atoms, 2×2×2 k-mesh, spin-polarised): 6.6 min on 32 vCPUs (AMD EPYC)"}, {"method": "HSEsol", "program": "our DFT code", "values": {"volume": 10.54, "a": 11.904}, "minus_measured": {"volume": -0.25, "a": -0.093}, "volume_above_measured_percent": -2.3, "magnetic_order": "antiferromagnetic", "vCPU_hours": 39, "longest_run": "Our DFT code, HSEsol relaxation (80 atoms, 2×2×2 k-mesh, spin-polarised, 5 steps): 18 min on 32 vCPUs (AMD EPYC)"}, {"method": "PBE0", "program": "our DFT code", "values": {"volume": 10.8, "a": 11.999}, "minus_measured": {"volume": 0.01, "a": 0.002}, "volume_above_measured_percent": 0.1, "magnetic_order": "antiferromagnetic", "vCPU_hours": 18, "longest_run": "Our DFT code, PBE0 single point (80 atoms, 2×2×2 k-mesh, spin-polarised): 9.6 min on 32 vCPUs (Intel Xeon)"}, {"method": "r²SCAN0", "program": "our DFT code", "values": {"volume": 10.65, "a": 11.945}, "minus_measured": {"volume": -0.14, "a": -0.052}, "volume_above_measured_percent": -1.3, "magnetic_order": "antiferromagnetic, undecided", "vCPU_hours": 20, "longest_run": "Our DFT code, r²SCAN0 single point (80 atoms, 2×2×2 k-mesh, spin-polarised): 11 min on 32 vCPUs (Intel Xeon)"}, {"method": "r²SCANh", "program": "our DFT code", "values": {"volume": 10.74, "a": 11.978}, "minus_measured": {"volume": -0.05, "a": -0.019}, "volume_above_measured_percent": -0.5, "magnetic_order": "antiferromagnetic", "vCPU_hours": 14, "longest_run": "Our DFT code, r²SCANh single point (80 atoms, 2×2×2 k-mesh, spin-polarised): 6.9 min on 32 vCPUs (Intel Xeon)"}]}, "without_a_value": [{"methods": ["OFR2 in VASP"], "why": "Our set-up doesn't run it."}, {"methods": ["AFQMC on the volume"], "why": "Our set-up doesn't run it: As it's set up here, AFQMC walks closed shells at one k-point, so it takes only an insulator without moments, and this crystal isn't one."}]}